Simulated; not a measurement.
{"formula": "GdAs", "space_group": "Fm-3m", "property": "cell", "units": {"volume": "Å³ per atom", "a": "Å"}, "notes": ["The measured volume is a single paper's, mostly at room temperature, and other papers' can differ from it by 1 or 2%.", "A calculated cell leaves out zero-point and thermal expansion, unless its method names them.", "The starting structure is a measured one from the Crystallography Open Database, with 2 atoms in the primitive cell.", "Each ground state has the lowest of a few collinear magnetic orders, which needn't be the real crystal's.", "A method without structure_from relaxed the crystal itself. Its time sums all of its runs on this crystal, with any search of magnetic orders. A method with structure_from starts from that ground state, whose runs its time leaves out, and so does one with relaxed_again_from, which then relaxes the crystal by its own method. Runs on elements and free atoms, which many crystals share, are mostly left out too. Machines differ, so like runs' times can differ severalfold. K-points are counted before symmetry."], "measured": [{"quantity": "volume", "value": 25.08, "conditions": "at an unlisted temperature", "source": "Wyckoff, Crystal Structures, volume 1, 1963; COD 9008637"}, {"quantity": "a", "value": 5.854, "conditions": "at an unlisted temperature", "source": "Wyckoff, Crystal Structures, volume 1, 1963; COD 9008637"}], "calculated": {"the local density approximation": [{"method": "LDA", "program": "our DFT code", "values": {"volume": 23.7, "a": 5.745}, "minus_measured": {"volume": -1.38, "a": -0.109}, "volume_above_measured_percent": -5.5, "magnetic_order": "ferromagnetic, undecided", "vCPU_hours": 0.09, "longest_run": "Our DFT code, LDA relaxation (4 atoms, 2,048 k-points, spin-polarised, 5 steps): 9 s on 16 vCPUs (AMD EPYC)"}], "GGAs": [{"method": "AM05", "program": "VASP 6.6.1", "values": {"volume": 24.51, "a": 5.809}, "minus_measured": {"volume": -0.57, "a": -0.045}, "volume_above_measured_percent": -2.3, "magnetic_order": "ferromagnetic, undecided"}, {"method": "BLYP", "program": "our DFT code", "values": {"volume": 26.98, "a": 5.998}, "minus_measured": {"volume": 1.9, "a": 0.144}, "volume_above_measured_percent": 7.6, "magnetic_order": "antiferromagnetic, undecided", "vCPU_hours": 0.22, "longest_run": "Our DFT code, BLYP single point with band energies (4 atoms, 2,048 k-points, bands at 663 k-points, spin-polarised): 14 s on 16 vCPUs (AMD EPYC)"}, {"method": "PBE", "program": "VASP 6.6.1", "values": {"volume": 25.66, "a": 5.899}, "minus_measured": {"volume": 0.58, "a": 0.045}, "volume_above_measured_percent": 2.3, "magnetic_order": "ferromagnetic, undecided"}, {"method": "PBE", "program": "our DFT code", "values": {"volume": 25.57, "a": 5.892}, "minus_measured": {"volume": 0.49, "a": 0.038}, "volume_above_measured_percent": 2.0, "magnetic_order": "ferromagnetic, undecided", "vCPU_hours": 0.16, "longest_run": "Our DFT code, PBE single point (8 atoms, 1,024 k-points, spin-polarised): 14 s on 16 vCPUs (AMD EPYC)"}, {"method": "PBEsol", "program": "our DFT code", "values": {"volume": 24.42, "a": 5.802}, "minus_measured": {"volume": -0.66, "a": -0.052}, "volume_above_measured_percent": -2.6, "magnetic_order": "ferromagnetic, undecided", "vCPU_hours": 0.11, "longest_run": "Our DFT code, PBEsol relaxation (4 atoms, 2,048 k-points, spin-polarised, 4 steps): 12 s on 16 vCPUs (AMD EPYC)"}, {"method": "PBEsol", "program": "VASP 6.6.1", "values": {"volume": 24.46, "a": 5.806}, "minus_measured": {"volume": -0.62, "a": -0.048}, "volume_above_measured_percent": -2.4, "magnetic_order": "ferromagnetic, undecided"}, {"method": "revPBE", "program": "our DFT code", "values": {"volume": 26.14, "a": 5.935}, "minus_measured": {"volume": 1.06, "a": 0.081}, "volume_above_measured_percent": 4.2, "magnetic_order": "ferromagnetic, undecided", "vCPU_hours": 0.17, "longest_run": "Our DFT code, revPBE single point (8 atoms, 1,024 k-points, spin-polarised): 15 s on 16 vCPUs (Intel Xeon)"}, {"method": "RPBE", "program": "our DFT code", "values": {"volume": 26.35, "a": 5.951}, "minus_measured": {"volume": 1.27, "a": 0.097}, "volume_above_measured_percent": 5.1, "magnetic_order": "ferromagnetic, undecided", "vCPU_hours": 0.18, "longest_run": "Our DFT code, RPBE single point (8 atoms, 1,024 k-points, spin-polarised): 14 s on 16 vCPUs (Intel Xeon)"}], "GGAs with dispersion forces": [{"method": "BEEF-vdW", "program": "VASP 6.6.1", "values": {"volume": 26.17, "a": 5.938}, "minus_measured": {"volume": 1.09, "a": 0.084}, "volume_above_measured_percent": 4.4, "magnetic_order": "antiferromagnetic, undecided"}, {"method": "optB86b-vdW", "program": "VASP 6.6.1", "values": {"volume": 25.03, "a": 5.851}, "minus_measured": {"volume": -0.05, "a": -0.003}, "volume_above_measured_percent": -0.2, "magnetic_order": "ferromagnetic, undecided"}, {"method": "optB88-vdW", "program": "VASP 6.6.1", "values": {"volume": 25.48, "a": 5.885}, "minus_measured": {"volume": 0.4, "a": 0.031}, "volume_above_measured_percent": 1.6, "magnetic_order": "ferromagnetic, undecided"}, {"method": "PBE+D3", "program": "our DFT code", "values": {"volume": 24.53, "a": 5.811}, "minus_measured": {"volume": -0.55, "a": -0.043}, "volume_above_measured_percent": -2.2, "magnetic_order": "ferromagnetic, undecided", "vCPU_hours": 0.13, "longest_run": "Our DFT code, PBE+D3 relaxation (4 atoms, 2,048 k-points, spin-polarised, 4 steps): 14 s on 16 vCPUs (AMD EPYC)"}, {"method": "rev-vdW-DF2", "program": "VASP 6.6.1", "values": {"volume": 25.14, "a": 5.859}, "minus_measured": {"volume": 0.06, "a": 0.005}, "volume_above_measured_percent": 0.3, "magnetic_order": "ferromagnetic, undecided"}, {"method": "revPBE+D3", "program": "our DFT code", "values": {"volume": 24.15, "a": 5.781}, "minus_measured": {"volume": -0.93, "a": -0.073}, "volume_above_measured_percent": -3.7, "magnetic_order": "ferromagnetic, undecided", "vCPU_hours": 0.089, "longest_run": "Our DFT code, revPBE+D3 single point (8 atoms, 432 k-points, spin-polarised, light settings): 10 s on 4 vCPUs (AMD EPYC)"}, {"method": "rVV10", "program": "VASP 6.6.1", "values": {"volume": 26.03, "a": 5.927}, "minus_measured": {"volume": 0.95, "a": 0.073}, "volume_above_measured_percent": 3.8, "magnetic_order": "ferromagnetic, undecided"}, {"method": "vdW-DF-cx", "program": "VASP 6.6.1", "values": {"volume": 24.69, "a": 5.824}, "minus_measured": {"volume": -0.39, "a": -0.03}, "volume_above_measured_percent": -1.5, "magnetic_order": "ferromagnetic, undecided"}, {"method": "vdW-DF2", "program": "VASP 6.6.1", "values": {"volume": 27.8, "a": 6.058}, "minus_measured": {"volume": 2.72, "a": 0.204}, "volume_above_measured_percent": 10.8, "magnetic_order": "antiferromagnetic"}, {"method": "vdW-DF3-opt2", "program": "VASP 6.6.1", "values": {"volume": 25.03, "a": 5.85}, "minus_measured": {"volume": -0.05, "a": -0.004}, "volume_above_measured_percent": -0.2, "magnetic_order": "ferromagnetic, undecided"}], "meta-GGAs": [{"method": "LAK", "program": "VASP 6.6.1", "values": {"volume": 26.59, "a": 5.969}, "minus_measured": {"volume": 1.51, "a": 0.115}, "volume_above_measured_percent": 6.0, "magnetic_order": "antiferromagnetic"}, {"method": "r²SCAN", "program": "our DFT code", "values": {"volume": 25.51, "a": 5.887}, "minus_measured": {"volume": 0.43, "a": 0.033}, "volume_above_measured_percent": 1.7, "magnetic_order": "antiferromagnetic", "vCPU_hours": 0.33, "longest_run": "Our DFT code, r²SCAN relaxation (4 atoms, 2,048 k-points, spin-polarised, 4 steps): 22 s on 16 vCPUs (AMD EPYC)"}, {"method": "r²SCAN", "program": "VASP 6.6.1", "values": {"volume": 25.52, "a": 5.889}, "minus_measured": {"volume": 0.44, "a": 0.035}, "volume_above_measured_percent": 1.8, "magnetic_order": "antiferromagnetic, undecided"}, {"method": "r²SCAN", "program": "ABINIT 10.8.3", "values": {"volume": 25.65, "a": 5.898}, "minus_measured": {"volume": 0.57, "a": 0.044}, "volume_above_measured_percent": 2.3, "magnetic_order": "antiferromagnetic"}, {"method": "r²SCAN+D3", "program": "our DFT code", "values": {"volume": 25.05, "a": 5.852}, "minus_measured": {"volume": -0.03, "a": -0.002}, "volume_above_measured_percent": -0.1, "magnetic_order": "antiferromagnetic, undecided", "vCPU_hours": 0.41, "longest_run": "Our DFT code, r²SCAN+D3 relaxation (4 atoms, 2,048 k-points, spin-polarised, 4 steps): 37 s on 16 vCPUs (Intel Xeon)"}, {"method": "r²SCAN+D4", "program": "our DFT code", "values": {"volume": 25.26, "a": 5.868}, "minus_measured": {"volume": 0.18, "a": 0.014}, "volume_above_measured_percent": 0.7, "magnetic_order": "antiferromagnetic, undecided", "vCPU_hours": 0.35, "longest_run": "Our DFT code, r²SCAN+D4 relaxation (4 atoms, 2,048 k-points, spin-polarised, 4 steps): 26 s on 16 vCPUs (AMD EPYC)"}, {"method": "r²SCAN+rVV10", "program": "our DFT code", "values": {"volume": 25.18, "a": 5.862}, "minus_measured": {"volume": 0.1, "a": 0.008}, "volume_above_measured_percent": 0.4, "magnetic_order": "antiferromagnetic, undecided", "vCPU_hours": 0.39, "longest_run": "Our DFT code, r²SCAN+rVV10 single point with band energies (4 atoms, 2,048 k-points, bands at 739 k-points, spin-polarised): 31 s on 16 vCPUs (AMD EPYC)"}], "hybrid functionals": [{"method": "B3LYP", "program": "our DFT code", "values": {"volume": 26.53, "a": 5.965}, "minus_measured": {"volume": 1.45, "a": 0.111}, "volume_above_measured_percent": 5.8, "magnetic_order": "antiferromagnetic, undecided", "vCPU_hours": 5.8, "longest_run": "Our DFT code, B3LYP single point (4 atoms, 500 k-points, spin-polarised): 6.0 min on 16 vCPUs (AMD EPYC)"}, {"method": "HSE06", "program": "our DFT code", "values": {"volume": 25.51, "a": 5.887}, "minus_measured": {"volume": 0.43, "a": 0.033}, "volume_above_measured_percent": 1.7, "magnetic_order": "antiferromagnetic, undecided", "vCPU_hours": 5.8, "longest_run": "Our DFT code, HSE06 relaxation (2 atoms, 10×10×10 k-mesh, spin-polarised, 4 steps): 8.2 min on 16 vCPUs (AMD EPYC)"}, {"method": "HSE06+D3", "program": "our DFT code", "values": {"volume": 24.2, "a": 5.785}, "minus_measured": {"volume": -0.88, "a": -0.069}, "volume_above_measured_percent": -3.5, "magnetic_order": "antiferromagnetic, undecided", "vCPU_hours": 8.0, "longest_run": "Our DFT code, HSE06+D3 relaxation (4 atoms, 500 k-points, spin-polarised, 5 steps): 17 min on 16 vCPUs (Intel Xeon)"}, {"method": "HSEsol", "program": "our DFT code", "values": {"volume": 24.79, "a": 5.831}, "minus_measured": {"volume": -0.29, "a": -0.023}, "volume_above_measured_percent": -1.2, "magnetic_order": "antiferromagnetic, undecided", "vCPU_hours": 5.9, "longest_run": "Our DFT code, HSEsol relaxation (4 atoms, 500 k-points, spin-polarised, 5 steps): 8.4 min on 16 vCPUs (AMD EPYC)"}, {"method": "PBE0", "program": "our DFT code", "values": {"volume": 25.56, "a": 5.892}, "minus_measured": {"volume": 0.48, "a": 0.038}, "volume_above_measured_percent": 1.9, "magnetic_order": "antiferromagnetic, undecided", "vCPU_hours": 5.3, "longest_run": "Our DFT code, PBE0 relaxation (4 atoms, 500 k-points, spin-polarised, 4 steps): 7.8 min on 16 vCPUs (AMD EPYC)"}, {"method": "r²SCAN0", "program": "our DFT code", "values": {"volume": 25.64, "a": 5.897}, "minus_measured": {"volume": 0.56, "a": 0.043}, "volume_above_measured_percent": 2.2, "magnetic_order": "antiferromagnetic, undecided", "vCPU_hours": 4.6, "longest_run": "Our DFT code, r²SCAN0 relaxation (2 atoms, 10×10×10 k-mesh, spin-polarised, 4 steps): 4.8 min on 16 vCPUs (Intel Xeon)"}, {"method": "r²SCANh", "program": "our DFT code", "values": {"volume": 25.56, "a": 5.891}, "minus_measured": {"volume": 0.48, "a": 0.037}, "volume_above_measured_percent": 1.9, "magnetic_order": "antiferromagnetic, undecided", "vCPU_hours": 5.1, "longest_run": "Our DFT code, r²SCANh relaxation (4 atoms, 500 k-points, spin-polarised, 4 steps): 6.4 min on 16 vCPUs (AMD EPYC)"}]}, "without_a_value": [{"methods": ["SCAN in VASP"], "why": "Our set-up doesn't run it."}, {"methods": ["revTPSS in VASP"], "why": "Our set-up doesn't run it."}, {"methods": ["MS2 in VASP"], "why": "Our set-up doesn't run it."}, {"methods": ["r²SCAN-L in VASP"], "why": "Our set-up doesn't run it."}, {"methods": ["OFR2 in VASP"], "why": "Our set-up doesn't run it."}]}